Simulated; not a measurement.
{"formula": "ZrN", "space_group": "Fm-3m", "property": "stiffness", "units": {"bulk modulus": "GPa", "isotropic Young's modulus": "GPa", "hardness": "GPa"}, "notes": ["Crystals usually soften as they warm, so a modulus that is measured at room temperature tends to lie below the true one at 0 K.", "A hardness depends on the load, and on the sample's defects and grain size.", "The starting structure is a measured one from the Crystallography Open Database, with 2 atoms in the primitive cell.", "A method without structure_from relaxed the crystal itself. Its time sums all of its runs on this crystal, with any search of magnetic orders. A method with structure_from starts from that ground state, whose runs its time leaves out, and so does one with relaxed_again_from, which then relaxes the crystal by its own method. Runs on elements and free atoms, which many crystals share, are mostly left out too. Machines differ, so like runs' times can differ severalfold. K-points are counted before symmetry."], "notes_on_several_methods": [{"methods": ["B3LYP", "PBE0", "r²SCAN0", "r²SCANh"], "note": "With unscreened exchange a metal's shear constants may be further off."}], "caution": "Some of these results are doubtful; see the notes after them.", "measured": [{"quantity": "bulk modulus", "value": 248, "source": "quoted by Friedrich et al., Materials, 2011"}, {"quantity": "isotropic Young's modulus", "value": 392, "conditions": "from the speed of sound, on a sintered sample of unstated porosity", "source": "quoted by Kral et al., Journal of Alloys and Compounds, 1998"}, {"quantity": "hardness", "value": 14.7, "conditions": "a Vickers hardness, under 19.6 N, by indentation, on a dense polycrystal", "source": "Wu et al., Materials, 2022"}], "calculated": {"the local density approximation": [{"method": "LDA", "program": "our DFT code", "structure_from": "LDA", "calculation": "small strains", "values": {"bulk modulus": 285, "isotropic Young's modulus": 418}, "minus_measured": {"bulk modulus": 37, "isotropic Young's modulus": 26}, "vCPU_hours": 0.027, "longest_run": "Our DFT code, LDA relaxation in a fixed cell for the elastic constants (2 atoms, 26×26×26 k-mesh, 1 step): 3 s on 16 vCPUs (AMD EPYC)"}], "GGAs": [{"method": "BLYP", "program": "our DFT code", "structure_from": "BLYP", "calculation": "small strains", "values": {"bulk modulus": 232, "isotropic Young's modulus": 341}, "minus_measured": {"bulk modulus": -16, "isotropic Young's modulus": -51}, "vCPU_hours": 0.044, "longest_run": "Our DFT code, BLYP relaxation in a fixed cell for the elastic constants (2 atoms, 25×25×25 k-mesh, 1 step): 8 s on 16 vCPUs (Intel Xeon)"}, {"method": "PBE", "program": "our DFT code", "structure_from": "PBE", "calculation": "small strains", "values": {"bulk modulus": 251, "isotropic Young's modulus": 371}, "minus_measured": {"bulk modulus": 3, "isotropic Young's modulus": -21}, "vCPU_hours": 0.022, "longest_run": "Our DFT code, PBE relaxation in a fixed cell for the elastic constants (2 atoms, 25×25×25 k-mesh, 1 step): 3 s on 16 vCPUs (AMD EPYC)"}, {"method": "PBEsol", "program": "our DFT code", "structure_from": "PBEsol", "calculation": "small strains", "values": {"bulk modulus": 271, "isotropic Young's modulus": 400}, "minus_measured": {"bulk modulus": 23, "isotropic Young's modulus": 8}, "vCPU_hours": 0.027, "longest_run": "Our DFT code, PBEsol relaxation in a fixed cell for the elastic constants (2 atoms, 25×25×25 k-mesh, 1 step): 3 s on 16 vCPUs (AMD EPYC)"}, {"method": "revPBE", "program": "our DFT code", "structure_from": "revPBE", "calculation": "small strains", "values": {"bulk modulus": 242, "isotropic Young's modulus": 360}, "minus_measured": {"bulk modulus": -6, "isotropic Young's modulus": -32}, "vCPU_hours": 0.053, "longest_run": "Our DFT code, revPBE relaxation in a fixed cell for the elastic constants (2 atoms, 25×25×25 k-mesh, 1 step): 9 s on 16 vCPUs (Intel Xeon)"}, {"method": "RPBE", "program": "our DFT code", "structure_from": "RPBE", "calculation": "small strains", "values": {"bulk modulus": 238, "isotropic Young's modulus": 355}, "minus_measured": {"bulk modulus": -10, "isotropic Young's modulus": -37}, "vCPU_hours": 0.053, "longest_run": "Our DFT code, RPBE relaxation in a fixed cell for the elastic constants (2 atoms, 25×25×25 k-mesh, 1 step): 9 s on 16 vCPUs (Intel Xeon)"}], "GGAs with dispersion forces": [{"method": "BEEF-vdW", "program": "VASP 6.6.1", "structure_from": "BEEF-vdW", "calculation": "small strains", "values": {"bulk modulus": 245, "isotropic Young's modulus": 362}, "minus_measured": {"bulk modulus": -3, "isotropic Young's modulus": -30}}, {"method": "optB86b-vdW", "program": "VASP 6.6.1", "structure_from": "optB86b-vdW", "calculation": "small strains", "values": {"bulk modulus": 261, "isotropic Young's modulus": 386}, "minus_measured": {"bulk modulus": 13, "isotropic Young's modulus": -6}}, {"method": "optB88-vdW", "program": "VASP 6.6.1", "structure_from": "optB88-vdW", "calculation": "small strains", "values": {"bulk modulus": 255, "isotropic Young's modulus": 374}, "minus_measured": {"bulk modulus": 7, "isotropic Young's modulus": -18}}, {"method": "PBE+D3", "program": "our DFT code", "structure_from": "PBE+D3", "calculation": "small strains", "values": {"bulk modulus": 264, "isotropic Young's modulus": 394}, "minus_measured": {"bulk modulus": 16, "isotropic Young's modulus": 2}, "vCPU_hours": 0.04, "longest_run": "Our DFT code, PBE+D3 relaxation in a fixed cell for the elastic constants (2 atoms, 25×25×25 k-mesh, 1 step): 5 s on 16 vCPUs (AMD EPYC)"}, {"method": "rev-vdW-DF2", "program": "VASP 6.6.1", "structure_from": "rev-vdW-DF2", "calculation": "small strains", "values": {"bulk modulus": 260, "isotropic Young's modulus": 385}, "minus_measured": {"bulk modulus": 12, "isotropic Young's modulus": -7}}, {"method": "revPBE+D3", "program": "our DFT code", "structure_from": "revPBE+D3", "calculation": "small strains", "values": {"bulk modulus": 267, "isotropic Young's modulus": 402}, "minus_measured": {"bulk modulus": 19, "isotropic Young's modulus": 10}, "vCPU_hours": 0.036, "longest_run": "Our DFT code, revPBE+D3 relaxation in a fixed cell for the elastic constants (2 atoms, 25×25×25 k-mesh, 1 step): 5 s on 16 vCPUs (Intel Xeon)"}, {"method": "rVV10", "program": "VASP 6.6.1", "structure_from": "rVV10", "calculation": "small strains", "values": {"bulk modulus": 241, "isotropic Young's modulus": 353}, "minus_measured": {"bulk modulus": -7, "isotropic Young's modulus": -39}}, {"method": "vdW-DF-cx", "program": "VASP 6.6.1", "structure_from": "vdW-DF-cx", "calculation": "small strains", "values": {"bulk modulus": 267, "isotropic Young's modulus": 395}, "minus_measured": {"bulk modulus": 19, "isotropic Young's modulus": 3}}, {"method": "vdW-DF2", "program": "VASP 6.6.1", "structure_from": "vdW-DF2", "calculation": "small strains", "values": {"bulk modulus": 220, "isotropic Young's modulus": 321}, "minus_measured": {"bulk modulus": -28, "isotropic Young's modulus": -71}}, {"method": "vdW-DF3-opt2", "program": "VASP 6.6.1", "structure_from": "vdW-DF3-opt2", "calculation": "small strains", "values": {"bulk modulus": 262, "isotropic Young's modulus": 388}, "minus_measured": {"bulk modulus": 14, "isotropic Young's modulus": -4}}], "meta-GGAs": [{"method": "LAK", "program": "VASP 6.6.1", "structure_from": "LAK", "calculation": "small strains", "values": {"bulk modulus": 250, "isotropic Young's modulus": 373}, "minus_measured": {"bulk modulus": 2, "isotropic Young's modulus": -19}}, {"method": "MS2", "program": "VASP 6.6.1", "structure_from": "MS2", "calculation": "small strains", "values": {"bulk modulus": 266, "isotropic Young's modulus": 394}, "minus_measured": {"bulk modulus": 18, "isotropic Young's modulus": 2}}, {"method": "OFR2", "program": "VASP 6.6.1", "structure_from": "OFR2", "calculation": "small strains", "values": {"bulk modulus": 255, "isotropic Young's modulus": 394}, "minus_measured": {"bulk modulus": 7, "isotropic Young's modulus": 2}}, {"method": "revTPSS", "program": "VASP 6.6.1", "structure_from": "revTPSS", "calculation": "small strains", "values": {"bulk modulus": 262, "isotropic Young's modulus": 388}, "minus_measured": {"bulk modulus": 14, "isotropic Young's modulus": -4}}, {"method": "r²SCAN", "program": "our DFT code", "structure_from": "r²SCAN", "calculation": "small strains", "values": {"bulk modulus": 264, "isotropic Young's modulus": 392}, "minus_measured": {"bulk modulus": 16, "isotropic Young's modulus": 0}, "vCPU_hours": 0.084, "longest_run": "Our DFT code, r²SCAN relaxation in a fixed cell for the elastic constants (2 atoms, 25×25×25 k-mesh, 1 step): 10 s on 16 vCPUs (Intel Xeon)"}, {"method": "r²SCAN", "program": "VASP 6.6.1", "structure_from": "r²SCAN", "calculation": "small strains", "values": {"bulk modulus": 264, "isotropic Young's modulus": 392}, "minus_measured": {"bulk modulus": 16, "isotropic Young's modulus": 0}}, {"method": "r²SCAN+D3", "program": "our DFT code", "structure_from": "r²SCAN+D3", "calculation": "small strains", "values": {"bulk modulus": 271, "isotropic Young's modulus": 403}, "minus_measured": {"bulk modulus": 23, "isotropic Young's modulus": 11}, "vCPU_hours": 0.053, "longest_run": "Our DFT code, r²SCAN+D3 relaxation in a fixed cell for the elastic constants (2 atoms, 25×25×25 k-mesh, 1 step): 7 s on 16 vCPUs (AMD EPYC)"}, {"method": "r²SCAN+D4", "program": "our DFT code", "structure_from": "r²SCAN+D4", "calculation": "small strains", "values": {"bulk modulus": 267, "isotropic Young's modulus": 399}, "minus_measured": {"bulk modulus": 19, "isotropic Young's modulus": 7}, "vCPU_hours": 0.052, "longest_run": "Our DFT code, r²SCAN+D4 relaxation in a fixed cell for the elastic constants (2 atoms, 25×25×25 k-mesh, 1 step): 6 s on 4 vCPUs (Intel Xeon)"}, {"method": "r²SCAN+rVV10", "program": "our DFT code", "structure_from": "r²SCAN+rVV10", "calculation": "small strains", "values": {"bulk modulus": 269, "isotropic Young's modulus": 399}, "minus_measured": {"bulk modulus": 21, "isotropic Young's modulus": 7}, "vCPU_hours": 0.053, "longest_run": "Our DFT code, r²SCAN+rVV10 relaxation in a fixed cell for the elastic constants (2 atoms, 25×25×25 k-mesh, 1 step): 6 s on 16 vCPUs (AMD EPYC)"}, {"method": "SCAN", "program": "VASP 6.6.1", "structure_from": "SCAN", "calculation": "small strains", "values": {"bulk modulus": 264, "isotropic Young's modulus": 393}, "minus_measured": {"bulk modulus": 16, "isotropic Young's modulus": 1}}], "hybrid functionals": [{"method": "B3LYP", "program": "our DFT code", "structure_from": "B3LYP", "calculation": "small strains in a hybrid", "notes": ["Our DFT code strained the relaxed crystal in B3LYP. Its stresses are corrected for a coarse k-mesh by runs of r²SCAN."], "caution": "Some of these results are doubtful; see the notes after them.", "values": {"bulk modulus": 256, "isotropic Young's modulus": 377}, "minus_measured": {"bulk modulus": 8, "isotropic Young's modulus": -15}, "vCPU_hours": 1.3, "longest_run": "Our DFT code, B3LYP single point for the elastic constants (2 atoms, 14×14×14 k-mesh): 84 s on 16 vCPUs (AMD EPYC)", "notes_on_the_results": {"notes": ["With 2,744 k-points on the coarse mesh in place of 1,728, the bulk and shear moduli are 255 and 145 GPa, and single strains' stiffnesses move by up to 6%."]}}, {"method": "HSE06", "program": "our DFT code", "structure_from": "HSE06", "calculation": "small strains in HSE06", "notes": ["Our DFT code strained the relaxed crystal in HSE06. Its stresses are corrected for a coarse k-mesh by runs of r²SCAN."], "caution": "Some of these results are doubtful; see the notes after them.", "values": {"bulk modulus": 275, "isotropic Young's modulus": 411}, "minus_measured": {"bulk modulus": 27, "isotropic Young's modulus": 19}, "vCPU_hours": 1.3, "longest_run": "Our DFT code, HSE06 single point for the elastic constants (2 atoms, 14×14×14 k-mesh): 1.8 min on 16 vCPUs (AMD EPYC)", "notes_on_the_results": {"notes": ["With 2,744 k-points on the coarse mesh in place of 1,728, the bulk and shear moduli are 275 and 163 GPa, and single strains' stiffnesses move by up to 2%."]}}, {"method": "HSE06+D3", "program": "our DFT code", "structure_from": "HSE06+D3", "calculation": "small strains in HSE06", "notes": ["Our DFT code strained the relaxed crystal in HSE06+D3. Its stresses are corrected for a coarse k-mesh by runs of r²SCAN+rVV10."], "caution": "Some of these results are doubtful; see the notes after them.", "values": {"bulk modulus": 294, "isotropic Young's modulus": 444}, "minus_measured": {"bulk modulus": 46, "isotropic Young's modulus": 52}, "vCPU_hours": 1.7, "longest_run": "Our DFT code, HSE06+D3 single point for the elastic constants (2 atoms, 14×14×14 k-mesh): 2.9 min on 16 vCPUs (Intel Xeon)", "notes_on_the_results": {"notes": ["With 2,744 k-points on the coarse mesh in place of 1,728, the bulk and shear moduli are 294 and 176 GPa, and single strains' stiffnesses move by up to 2%."]}}, {"method": "HSEsol", "program": "our DFT code", "structure_from": "HSEsol", "calculation": "small strains in a hybrid", "notes": ["Our DFT code strained the relaxed crystal in HSEsol. Its stresses are corrected for a coarse k-mesh by runs of r²SCAN."], "caution": "Some of these results are doubtful; see the notes after them.", "values": {"bulk modulus": 289, "isotropic Young's modulus": 430}, "minus_measured": {"bulk modulus": 41, "isotropic Young's modulus": 38}, "vCPU_hours": 1.6, "longest_run": "Our DFT code, HSEsol single point for the elastic constants (2 atoms, 14×14×14 k-mesh): 2.4 min on 16 vCPUs (Intel Xeon)", "notes_on_the_results": {"notes": ["With 2,744 k-points on the coarse mesh in place of 1,728, the bulk and shear moduli are 289 and 170 GPa, and single strains' stiffnesses move by up to 2%."]}}, {"method": "PBE0", "program": "our DFT code", "structure_from": "PBE0", "calculation": "small strains in a hybrid", "notes": ["Our DFT code strained the relaxed crystal in PBE0. Its stresses are corrected for a coarse k-mesh by runs of r²SCAN."], "caution": "Some of these results are doubtful; see the notes after them.", "values": {"bulk modulus": 276, "isotropic Young's modulus": 412}, "minus_measured": {"bulk modulus": 28, "isotropic Young's modulus": 20}, "vCPU_hours": 1.6, "longest_run": "Our DFT code, PBE0 single point for the elastic constants (2 atoms, 14×14×14 k-mesh): 1.9 min on 16 vCPUs (AMD EPYC)", "notes_on_the_results": {"notes": ["With 2,744 k-points on the coarse mesh in place of 1,728, the bulk and shear moduli are 276 and 156 GPa, and single strains' stiffnesses move by up to 8%."]}}, {"method": "r²SCAN0", "program": "our DFT code", "structure_from": "r²SCAN0", "calculation": "small strains in a hybrid", "notes": ["Our DFT code strained the relaxed crystal in r²SCAN0. Its stresses are corrected for a coarse k-mesh by runs of r²SCAN."], "caution": "Some of these results are doubtful; see the notes after them.", "values": {"bulk modulus": 282, "isotropic Young's modulus": 421}, "minus_measured": {"bulk modulus": 34, "isotropic Young's modulus": 29}, "vCPU_hours": 2.1, "longest_run": "Our DFT code, r²SCAN0 relaxation in a fixed cell for the elastic constants (2 atoms, 12×12×12 k-mesh, 1 step): 2.7 min on 16 vCPUs (Intel Xeon)", "notes_on_the_results": {"notes": ["With 2,744 k-points on the coarse mesh in place of 1,728, the bulk and shear moduli are 282 and 160 GPa, and single strains' stiffnesses move by up to 8%."]}}, {"method": "r²SCANh", "program": "our DFT code", "structure_from": "r²SCANh", "calculation": "small strains in a hybrid", "notes": ["Our DFT code strained the relaxed crystal in r²SCANh. Its stresses are corrected for a coarse k-mesh by runs of r²SCAN."], "caution": "Some of these results are doubtful; see the notes after them.", "values": {"bulk modulus": 272, "isotropic Young's modulus": 406}, "minus_measured": {"bulk modulus": 24, "isotropic Young's modulus": 14}, "vCPU_hours": 1.7, "longest_run": "Our DFT code, r²SCANh relaxation in a fixed cell for the elastic constants (2 atoms, 12×12×12 k-mesh, 1 step): 1.9 min on 16 vCPUs (Intel Xeon)", "notes_on_the_results": {"notes": ["With 2,744 k-points on the coarse mesh in place of 1,728, the bulk and shear moduli are 272 and 159 GPa, and single strains' stiffnesses move by up to 3%."]}}]}, "without_a_value": [{"methods": ["small strains, on AM05 in VASP"], "why": "Our set-up doesn't run it: It has no ground state to start from. The electrons did not reach self-consistency."}], "notes_on_the_results": {"notes_on_several_methods": [{"methods": ["B3LYP", "HSE06", "HSE06+D3", "HSEsol", "PBE0", "r²SCAN0", "r²SCANh"], "note": "r²SCAN has next to no gap there, so that correction is rough."}]}}